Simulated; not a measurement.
{"formula": "Gd3Ga5O12", "space_group": "Ia-3d", "property": "cell", "units": {"volume": "Å³ per atom", "a": "Å"}, "notes": ["The measured volume is a single paper's, mostly at room temperature, and other papers' can differ from it by 1 or 2%.", "A calculated cell leaves out zero-point and thermal expansion, unless its method names them.", "The starting structure is a measured one from the Crystallography Open Database, with 80 atoms in the primitive cell.", "Each ground state has the lowest of a few collinear magnetic orders, which needn't be the real crystal's.", "A method without structure_from relaxed the crystal itself. Its time sums all of its runs on this crystal, with any search of magnetic orders. A method with structure_from starts from that ground state, whose runs its time leaves out, and so does one with relaxed_again_from, which then relaxes the crystal by its own method. Runs on elements and free atoms, which many crystals share, are mostly left out too. Machines differ, so like runs' times can differ severalfold. K-points are counted before symmetry."], "measured": [{"quantity": "volume", "value": 11.87, "conditions": "at an unlisted temperature", "source": "Sawada, Journal of Solid State Chemistry, 1997; COD 9013458"}, {"quantity": "a", "value": 12.383, "conditions": "at an unlisted temperature", "source": "Sawada, Journal of Solid State Chemistry, 1997; COD 9013458"}], "calculated": {"the local density approximation": [{"method": "LDA", "program": "our DFT code", "values": {"volume": 11.41, "a": 12.22}, "minus_measured": {"volume": -0.46, "a": -0.163}, "volume_above_measured_percent": -3.9, "magnetic_order": "antiferromagnetic, undecided", "vCPU_hours": 18, "longest_run": "Our DFT code, LDA single point (80 atoms, 4×4×4 k-mesh, spin-polarised): 7.4 min on 16 vCPUs (Intel Xeon)"}], "GGAs": [{"method": "AM05", "program": "VASP 6.6.1", "values": {"volume": 11.83, "a": 12.372}, "minus_measured": {"volume": -0.04, "a": -0.011}, "volume_above_measured_percent": -0.3, "magnetic_order": "antiferromagnetic"}, {"method": "BLYP", "program": "our DFT code", "values": {"volume": 12.61, "a": 12.636}, "minus_measured": {"volume": 0.74, "a": 0.253}, "volume_above_measured_percent": 6.3, "magnetic_order": "antiferromagnetic, undecided", "vCPU_hours": 18, "longest_run": "Our DFT code, BLYP single point with band energies (80 atoms, 4×4×4 k-mesh, bands at 9 k-points, spin-polarised): 9.4 min on 16 vCPUs (Intel Xeon)"}, {"method": "PBE", "program": "VASP 6.6.1", "values": {"volume": 12.26, "a": 12.517}, "minus_measured": {"volume": 0.39, "a": 0.134}, "volume_above_measured_percent": 3.3, "magnetic_order": "antiferromagnetic"}, {"method": "PBE", "program": "our DFT code", "values": {"volume": 12.23, "a": 12.509}, "minus_measured": {"volume": 0.36, "a": 0.126}, "volume_above_measured_percent": 3.1, "magnetic_order": "antiferromagnetic, undecided", "vCPU_hours": 16, "longest_run": "Our DFT code, PBE single point with band energies (80 atoms, 4×4×4 k-mesh, bands at 14 k-points, spin-polarised): 11 min on 16 vCPUs (Intel Xeon)"}, {"method": "PBEsol", "program": "our DFT code", "values": {"volume": 11.77, "a": 12.349}, "minus_measured": {"volume": -0.1, "a": -0.034}, "volume_above_measured_percent": -0.8, "magnetic_order": "antiferromagnetic, undecided", "vCPU_hours": 18, "longest_run": "Our DFT code, PBEsol single point with band energies (80 atoms, 4×4×4 k-mesh, bands at 23 k-points, spin-polarised): 13 min on 16 vCPUs (Intel Xeon)"}, {"method": "PBEsol", "program": "VASP 6.6.1", "values": {"volume": 11.79, "a": 12.358}, "minus_measured": {"volume": -0.08, "a": -0.025}, "volume_above_measured_percent": -0.6, "magnetic_order": "antiferromagnetic"}, {"method": "revPBE", "program": "our DFT code", "values": {"volume": 12.49, "a": 12.596}, "minus_measured": {"volume": 0.62, "a": 0.213}, "volume_above_measured_percent": 5.3, "magnetic_order": "antiferromagnetic, undecided", "vCPU_hours": 16, "longest_run": "Our DFT code, revPBE single point with band energies (80 atoms, 4×4×4 k-mesh, bands at 14 k-points, spin-polarised): 9.4 min on 16 vCPUs (AMD EPYC)"}, {"method": "RPBE", "program": "our DFT code", "values": {"volume": 12.59, "a": 12.629}, "minus_measured": {"volume": 0.72, "a": 0.246}, "volume_above_measured_percent": 6.1, "magnetic_order": "antiferromagnetic, undecided", "vCPU_hours": 15, "longest_run": "Our DFT code, RPBE single point with band energies (80 atoms, 4×4×4 k-mesh, bands at 9 k-points, spin-polarised): 8.3 min on 16 vCPUs (AMD EPYC)"}], "GGAs with dispersion forces": [{"method": "BEEF-vdW", "program": "VASP 6.6.1", "values": {"volume": 12.4, "a": 12.565}, "minus_measured": {"volume": 0.53, "a": 0.182}, "volume_above_measured_percent": 4.5, "magnetic_order": "antiferromagnetic"}, {"method": "optB86b-vdW", "program": "VASP 6.6.1", "values": {"volume": 11.99, "a": 12.426}, "minus_measured": {"volume": 0.12, "a": 0.043}, "volume_above_measured_percent": 1.1, "magnetic_order": "antiferromagnetic"}, {"method": "optB88-vdW", "program": "VASP 6.6.1", "values": {"volume": 12.12, "a": 12.471}, "minus_measured": {"volume": 0.25, "a": 0.088}, "volume_above_measured_percent": 2.1, "magnetic_order": "antiferromagnetic"}, {"method": "PBE+D3", "program": "our DFT code", "values": {"volume": 11.99, "a": 12.427}, "minus_measured": {"volume": 0.12, "a": 0.044}, "volume_above_measured_percent": 1.1, "magnetic_order": "antiferromagnetic, undecided", "vCPU_hours": 15, "longest_run": "Our DFT code, PBE+D3 single point with band energies (80 atoms, 4×4×4 k-mesh, bands at 14 k-points, spin-polarised): 6.4 min on 16 vCPUs (AMD EPYC)"}, {"method": "rev-vdW-DF2", "program": "VASP 6.6.1", "values": {"volume": 12.03, "a": 12.439}, "minus_measured": {"volume": 0.16, "a": 0.056}, "volume_above_measured_percent": 1.4, "magnetic_order": "antiferromagnetic"}, {"method": "revPBE+D3", "program": "our DFT code", "values": {"volume": 12.01, "a": 12.431}, "minus_measured": {"volume": 0.14, "a": 0.048}, "volume_above_measured_percent": 1.2, "magnetic_order": "antiferromagnetic, undecided", "vCPU_hours": 15, "longest_run": "Our DFT code, revPBE+D3 single point with band energies (80 atoms, 4×4×4 k-mesh, bands at 9 k-points, spin-polarised): 7.0 min on 16 vCPUs (AMD EPYC)"}, {"method": "rVV10", "program": "VASP 6.6.1", "values": {"volume": 12.36, "a": 12.553}, "minus_measured": {"volume": 0.49, "a": 0.17}, "volume_above_measured_percent": 4.2, "magnetic_order": "antiferromagnetic"}, {"method": "vdW-DF-cx", "program": "VASP 6.6.1", "values": {"volume": 11.87, "a": 12.384}, "minus_measured": {"volume": 0.0, "a": 0.001}, "volume_above_measured_percent": 0.0, "magnetic_order": "antiferromagnetic"}, {"method": "vdW-DF2", "program": "VASP 6.6.1", "values": {"volume": 12.89, "a": 12.729}, "minus_measured": {"volume": 1.02, "a": 0.346}, "volume_above_measured_percent": 8.6, "magnetic_order": "antiferromagnetic"}, {"method": "vdW-DF3-opt2", "program": "VASP 6.6.1", "values": {"volume": 11.98, "a": 12.421}, "minus_measured": {"volume": 0.11, "a": 0.038}, "volume_above_measured_percent": 0.9, "magnetic_order": "antiferromagnetic"}], "meta-GGAs": [{"method": "r²SCAN", "program": "our DFT code", "values": {"volume": 11.85, "a": 12.376}, "minus_measured": {"volume": -0.02, "a": -0.007}, "volume_above_measured_percent": -0.2, "magnetic_order": "antiferromagnetic, undecided", "vCPU_hours": 22, "longest_run": "Our DFT code, r²SCAN single point with band energies (80 atoms, 4×4×4 k-mesh, bands at 14 k-points, spin-polarised): 8.3 min on 16 vCPUs (AMD EPYC)"}, {"method": "r²SCAN", "program": "VASP 6.6.1", "values": {"volume": 11.88, "a": 12.386}, "minus_measured": {"volume": 0.01, "a": 0.003}, "volume_above_measured_percent": 0.1, "magnetic_order": "antiferromagnetic, undecided"}, {"method": "r²SCAN+D3", "program": "our DFT code", "values": {"volume": 11.74, "a": 12.34}, "minus_measured": {"volume": -0.13, "a": -0.043}, "volume_above_measured_percent": -1.0, "magnetic_order": "antiferromagnetic, undecided", "vCPU_hours": 24, "longest_run": "Our DFT code, r²SCAN+D3 single point with band energies (80 atoms, 4×4×4 k-mesh, bands at 9 k-points, spin-polarised): 11 min on 16 vCPUs (AMD EPYC)"}, {"method": "r²SCAN+D4", "program": "our DFT code", "values": {"volume": 11.75, "a": 12.343}, "minus_measured": {"volume": -0.12, "a": -0.04}, "volume_above_measured_percent": -1.0, "magnetic_order": "antiferromagnetic, undecided", "vCPU_hours": 22, "longest_run": "Our DFT code, r²SCAN+D4 single point (80 atoms, 4×4×4 k-mesh, spin-polarised): 10 min on 16 vCPUs (Intel Xeon)"}, {"method": "r²SCAN+rVV10", "program": "our DFT code", "values": {"volume": 11.74, "a": 12.339}, "minus_measured": {"volume": -0.13, "a": -0.044}, "volume_above_measured_percent": -1.1, "magnetic_order": "antiferromagnetic, undecided", "vCPU_hours": 27, "longest_run": "Our DFT code, r²SCAN+rVV10 single point (80 atoms, 4×4×4 k-mesh, spin-polarised): 14 min on 16 vCPUs (Intel Xeon)"}], "hybrid functionals": [{"method": "B3LYP", "program": "our DFT code", "values": {"volume": 12.18, "a": 12.492}, "minus_measured": {"volume": 0.31, "a": 0.109}, "volume_above_measured_percent": 2.7, "magnetic_order": "antiferromagnetic, undecided", "vCPU_hours": 76, "longest_run": "Our DFT code, B3LYP relaxation (80 atoms, 2 k-points, spin-polarised, 5 steps): 28 min on 32 vCPUs (Intel Xeon)"}, {"method": "HSE06", "program": "our DFT code", "values": {"volume": 11.86, "a": 12.38}, "minus_measured": {"volume": -0.01, "a": -0.003}, "volume_above_measured_percent": -0.1, "magnetic_order": "antiferromagnetic, undecided", "vCPU_hours": 68, "longest_run": "Our DFT code, HSE06 relaxation (80 atoms, 2 k-points, spin-polarised, 3 steps): 27 min on 32 vCPUs (Intel Xeon)"}, {"method": "HSE06+D3", "program": "our DFT code", "values": {"volume": 11.59, "a": 12.285}, "minus_measured": {"volume": -0.28, "a": -0.098}, "volume_above_measured_percent": -2.4, "magnetic_order": "antiferromagnetic, undecided", "vCPU_hours": 75, "longest_run": "Our DFT code, HSE06+D3 relaxation (80 atoms, 2 k-points, spin-polarised, 4 steps): 27 min on 32 vCPUs (Intel Xeon)"}, {"method": "HSEsol", "program": "our DFT code", "values": {"volume": 11.56, "a": 12.275}, "minus_measured": {"volume": -0.31, "a": -0.108}, "volume_above_measured_percent": -2.6, "magnetic_order": "antiferromagnetic, undecided", "vCPU_hours": 77, "longest_run": "Our DFT code, HSEsol relaxation (80 atoms, 2 k-points, spin-polarised, 5 steps): 26 min on 32 vCPUs (AMD EPYC)"}, {"method": "PBE0", "program": "our DFT code", "values": {"volume": 11.86, "a": 12.379}, "minus_measured": {"volume": -0.01, "a": -0.004}, "volume_above_measured_percent": -0.1, "magnetic_order": "antiferromagnetic, undecided", "vCPU_hours": 60, "longest_run": "Our DFT code, PBE0 single point (80 atoms, 2 k-points, spin-polarised): 15 min on 32 vCPUs (Intel Xeon)"}, {"method": "r²SCAN0", "program": "our DFT code", "values": {"volume": 11.66, "a": 12.312}, "minus_measured": {"volume": -0.21, "a": -0.071}, "volume_above_measured_percent": -1.7, "magnetic_order": "antiferromagnetic, undecided", "vCPU_hours": 62, "longest_run": "Our DFT code, r²SCAN0 relaxation (80 atoms, 2 k-points, spin-polarised, 4 steps): 17 min on 32 vCPUs (AMD EPYC)"}, {"method": "r²SCANh", "program": "our DFT code", "values": {"volume": 11.77, "a": 12.349}, "minus_measured": {"volume": -0.1, "a": -0.034}, "volume_above_measured_percent": -0.8, "magnetic_order": "antiferromagnetic, undecided", "vCPU_hours": 56, "longest_run": "Our DFT code, r²SCANh relaxation (80 atoms, 2 k-points, spin-polarised, 4 steps): 17 min on 32 vCPUs (AMD EPYC)"}]}, "without_a_value": [{"methods": ["LAK in VASP"], "why": "It gave no result. It was stopped before it finished."}, {"methods": ["r²SCAN in ABINIT"], "why": "It gave no result. Our own script stopped ABINIT's run of band energies, because its log had been silent for 30 minutes. But ABINIT logs only the first k-point of such a run, so it was probably still working. That is listed as an error, though the stop was ours."}, {"methods": ["SCAN in VASP"], "why": "Our set-up doesn't run it."}, {"methods": ["revTPSS in VASP"], "why": "Our set-up doesn't run it."}, {"methods": ["MS2 in VASP"], "why": "Our set-up doesn't run it."}, {"methods": ["r²SCAN-L in VASP"], "why": "Our set-up doesn't run it."}, {"methods": ["OFR2 in VASP"], "why": "Our set-up doesn't run it."}]}